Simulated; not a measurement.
{"formula": "LiBr", "space_group": "Fm-3m", "property": "permittivity and refractive index", "units": {}, "notes": ["A static permittivity can change greatly with temperature where a phonon is soft.", "An index that is measured with visible or near-infrared light lies above its long-wavelength limit, and the more so the nearer the light is to the gap.", "The starting structure is a measured one from the Crystallography Open Database, with 2 atoms in the primitive cell.", "A method without structure_from relaxed the crystal itself. Its time sums all of its runs on this crystal, with any search of magnetic orders. A method with structure_from starts from that ground state, whose runs its time leaves out, and so does one with relaxed_again_from, which then relaxes the crystal by its own method. Runs on elements and free atoms, which many crystals share, are mostly left out too. Machines differ, so like runs' times can differ severalfold. K-points are counted before symmetry."], "measured": [{"quantity": "static permittivity", "value": 13.23, "conditions": "at room temperature", "source": "quoted by Li, Journal of Physical and Chemical Reference Data, 1976"}, {"quantity": "electronic permittivity", "value": 3.17, "source": "quoted by Onishi and Fu, arXiv:2406.06783, 2024"}, {"quantity": "refractive index", "value": 1.784, "conditions": "for light of 589 nm, by the immersion method", "source": "quoted by Li, Journal of Physical and Chemical Reference Data, 1976"}], "calculated": {"the local density approximation": [{"method": "LDA", "program": "our DFT code", "structure_from": "LDA", "calculation": "the dielectric response", "qualified_as": {"refractive index": "of the electrons alone, at long wavelengths; not at the measured wavelength"}, "values": {"static permittivity": 11.6, "electronic permittivity": 3.69, "refractive index": 1.92}, "minus_measured": {"static permittivity": -1.6, "electronic permittivity": 0.52}, "vCPU_hours": 0.0044, "longest_run": "Our DFT code, LDA DFPT Γ-point phonons, permittivity and Born charges with their ground state (2 atoms, 6×6×6 k-mesh, 6×6×6 k-mesh for the field's response in a reduced basis): 4 s on 4 vCPUs (Intel Xeon)"}], "GGAs": [{"method": "BLYP", "program": "our DFT code", "structure_from": "BLYP", "calculation": "the dielectric response", "qualified_as": {"refractive index": "of the electrons alone, at long wavelengths; not at the measured wavelength"}, "caution": "Some of these results are doubtful; see the notes after them.", "values": {"electronic permittivity": 3.23, "refractive index": 1.8}, "minus_measured": {"electronic permittivity": 0.06}, "vCPU_hours": 0.0067, "longest_run": "Our DFT code, BLYP DFPT Γ-point phonons, permittivity and Born charges with their ground state (2 atoms, 6×6×6 k-mesh, 6×6×6 k-mesh for the field's response in a reduced basis): 6 s on 4 vCPUs (Intel Xeon)", "notes_on_the_results": {"notes": ["The static permittivity is too unsure to count as a result. It rests on a polar vibration so soft, at 78 cm⁻¹, that a small error in the forces would change it by more than a fifth."]}}, {"method": "PBE", "program": "our DFT code", "structure_from": "PBE", "calculation": "the dielectric response", "qualified_as": {"refractive index": "of the electrons alone, at long wavelengths; not at the measured wavelength"}, "values": {"static permittivity": 17.7, "electronic permittivity": 3.41, "refractive index": 1.85}, "minus_measured": {"static permittivity": 4.5, "electronic permittivity": 0.24}, "vCPU_hours": 0.01, "longest_run": "Our DFT code, PBE DFPT Γ-point phonons, permittivity and Born charges with their ground state (2 atoms, 6×6×6 k-mesh, 6×6×6 k-mesh for the field's response in a reduced basis): 9 s on 4 vCPUs (Intel Xeon)"}, {"method": "PBEsol", "program": "our DFT code", "structure_from": "PBEsol", "calculation": "the dielectric response", "qualified_as": {"refractive index": "of the electrons alone, at long wavelengths; not at the measured wavelength"}, "values": {"static permittivity": 12.7, "electronic permittivity": 3.56, "refractive index": 1.89}, "minus_measured": {"static permittivity": -0.5, "electronic permittivity": 0.39}, "vCPU_hours": 0.0044, "longest_run": "Our DFT code, PBEsol DFPT Γ-point phonons, permittivity and Born charges with their ground state (2 atoms, 6×6×6 k-mesh, 6×6×6 k-mesh for the field's response in a reduced basis): 4 s on 4 vCPUs (Intel Xeon)"}, {"method": "PBEsol", "program": "our DFT code", "structure_from": "r²SCAN", "calculation": "the electrons' response", "qualified_as": {"electronic permittivity": "on the structure from r²SCAN", "refractive index": "on the structure from r²SCAN, of the electrons alone, at long wavelengths; not at the measured wavelength"}, "values": {"electronic permittivity": 3.5, "refractive index": 1.87}, "minus_measured": {"electronic permittivity": 0.33}, "vCPU_hours": 0.0044, "longest_run": "Our DFT code, PBEsol DFPT permittivity and Born charges with their ground state (2 atoms, 6×6×6 k-mesh, 6×6×6 k-mesh for the field's response in a reduced basis): 3 s on 4 vCPUs (Intel Xeon)"}, {"method": "revPBE", "program": "our DFT code", "structure_from": "revPBE", "calculation": "the dielectric response", "qualified_as": {"refractive index": "of the electrons alone, at long wavelengths; not at the measured wavelength"}, "values": {"static permittivity": 24.5, "electronic permittivity": 3.27, "refractive index": 1.81}, "minus_measured": {"static permittivity": 11.3, "electronic permittivity": 0.1}, "vCPU_hours": 0.0067, "longest_run": "Our DFT code, revPBE DFPT Γ-point phonons, permittivity and Born charges with their ground state (2 atoms, 6×6×6 k-mesh, 6×6×6 k-mesh for the field's response in a reduced basis): 6 s on 4 vCPUs (Intel Xeon)"}, {"method": "RPBE", "program": "our DFT code", "structure_from": "RPBE", "calculation": "the dielectric response", "qualified_as": {"refractive index": "of the electrons alone, at long wavelengths; not at the measured wavelength"}, "values": {"static permittivity": 27.7, "electronic permittivity": 3.25, "refractive index": 1.8}, "minus_measured": {"static permittivity": 14.5, "electronic permittivity": 0.08}, "vCPU_hours": 0.0056, "longest_run": "Our DFT code, RPBE DFPT Γ-point phonons, permittivity and Born charges with their ground state (2 atoms, 6×6×6 k-mesh, 6×6×6 k-mesh for the field's response in a reduced basis): 5 s on 4 vCPUs (Intel Xeon)"}], "GGAs with dispersion forces": [{"method": "PBE+D3", "program": "our DFT code", "structure_from": "PBE+D3", "calculation": "the dielectric response", "qualified_as": {"refractive index": "of the electrons alone, at long wavelengths; not at the measured wavelength"}, "values": {"static permittivity": 12.1, "electronic permittivity": 3.54, "refractive index": 1.88}, "minus_measured": {"static permittivity": -1.1, "electronic permittivity": 0.37}, "vCPU_hours": 0.01, "longest_run": "Our DFT code, PBE+D3 DFPT Γ-point phonons, permittivity and Born charges with their ground state (2 atoms, 6×6×6 k-mesh, 6×6×6 k-mesh for the field's response in a reduced basis): 9 s on 4 vCPUs (Intel Xeon)"}, {"method": "revPBE+D3", "program": "our DFT code", "structure_from": "revPBE+D3", "calculation": "the dielectric response", "qualified_as": {"refractive index": "of the electrons alone, at long wavelengths; not at the measured wavelength"}, "values": {"static permittivity": 10.6, "electronic permittivity": 3.54, "refractive index": 1.88}, "minus_measured": {"static permittivity": -2.6, "electronic permittivity": 0.37}, "vCPU_hours": 0.0044, "longest_run": "Our DFT code, revPBE+D3 DFPT Γ-point phonons, permittivity and Born charges with their ground state (2 atoms, 6×6×6 k-mesh, 6×6×6 k-mesh for the field's response in a reduced basis): 4 s on 4 vCPUs (Intel Xeon)"}], "meta-GGAs": [{"method": "r²SCAN", "program": "our DFT code", "structure_from": "r²SCAN", "calculation": "the dielectric response", "qualified_as": {"refractive index": "of the electrons alone, at long wavelengths; not at the measured wavelength"}, "values": {"static permittivity": 14.4, "electronic permittivity": 3.21, "refractive index": 1.79}, "minus_measured": {"static permittivity": 1.2, "electronic permittivity": 0.04}, "vCPU_hours": 0.011, "longest_run": "Our DFT code, r²SCAN DFPT Γ-point phonons, permittivity and Born charges with their ground state (2 atoms, 6×6×6 k-mesh, 6×6×6 k-mesh for the field's response in a reduced basis, 10×10×10 k-mesh for the sum of the electric susceptibility): 10 s on 4 vCPUs (AMD EPYC 9R14)"}, {"method": "r²SCAN", "program": "VASP 6.6.1", "structure_from": "r²SCAN", "calculation": "the dielectric response", "qualified_as": {"refractive index": "of the electrons alone, at long wavelengths; not at the measured wavelength"}, "notes": ["VASP calculated the response to a field from finite fields, and the vibrations at Γ from displacements in r²SCAN, for the crystal as our DFT code relaxed it."], "values": {"static permittivity": 14.4, "electronic permittivity": 3.19, "refractive index": 1.79}, "minus_measured": {"static permittivity": 1.2, "electronic permittivity": 0.02}}, {"method": "r²SCAN", "program": "our DFT code", "structure_from": "r²SCAN+rVV10", "calculation": "the dielectric response", "qualified_as": {"refractive index": "of the electrons alone, at long wavelengths; not at the measured wavelength"}, "values": {"electronic permittivity": 3.25, "refractive index": 1.8}, "minus_measured": {"electronic permittivity": 0.08}, "vCPU_hours": 0.052, "longest_run": "Our DFT code, r²SCAN+rVV10 finite-difference Γ-point phonons with their ground state (2 atoms, 6×6×6 k-mesh): 38 s on 4 vCPUs (Intel Xeon)", "time_is_shared_with": ["r²SCAN+rVV10"]}, {"method": "r²SCAN", "program": "our DFT code", "structure_from": "r²SCAN+D4", "calculation": "the dielectric response", "qualified_as": {"refractive index": "of the electrons alone, at long wavelengths; not at the measured wavelength"}, "values": {"electronic permittivity": 3.24, "refractive index": 1.8}, "minus_measured": {"electronic permittivity": 0.07}, "vCPU_hours": 0.019, "longest_run": "Our DFT code, r²SCAN DFPT permittivity and Born charges with their ground state (2 atoms, 6×6×6 k-mesh, 6×6×6 k-mesh for the field's response in a reduced basis): 9 s on 4 vCPUs (Intel Xeon)", "time_is_shared_with": ["r²SCAN+D4"]}, {"method": "r²SCAN with independent particles and r²SCAN's gap", "program": "our DFT code", "structure_from": "r²SCAN", "calculation": "an absorption spectrum", "values": {"electronic permittivity": 3.4}, "minus_measured": {"electronic permittivity": 0.23}, "vCPU_hours": 0.0044, "longest_run": "Our DFT code, r²SCAN single point with independent-particle optics (2 atoms, 7×7×7 k-mesh, 10 empty bands): 3 s on 4 vCPUs (Intel Xeon)", "time_is_shared_with": ["r²SCAN with independent particles and r²SCAN's gap, at 589 nm", "r²SCAN with independent particles and r²SCAN's gap, at long wavelengths"]}, {"method": "r²SCAN with independent particles and r²SCAN's gap, at 589 nm", "program": "our DFT code", "structure_from": "r²SCAN", "calculation": "an absorption spectrum", "values": {"refractive index": 1.88}, "minus_measured": {"refractive index": 0.1}, "vCPU_hours": 0.0044, "longest_run": "Our DFT code, r²SCAN single point with independent-particle optics (2 atoms, 7×7×7 k-mesh, 10 empty bands): 3 s on 4 vCPUs (Intel Xeon)", "time_is_shared_with": ["r²SCAN with independent particles and r²SCAN's gap", "r²SCAN with independent particles and r²SCAN's gap, at long wavelengths"]}, {"method": "r²SCAN with independent particles and r²SCAN's gap, at long wavelengths", "program": "our DFT code", "structure_from": "r²SCAN", "calculation": "an absorption spectrum", "qualified_as": {"refractive index": "not at the measured wavelength"}, "values": {"refractive index": 1.84}, "vCPU_hours": 0.0044, "longest_run": "Our DFT code, r²SCAN single point with independent-particle optics (2 atoms, 7×7×7 k-mesh, 10 empty bands): 3 s on 4 vCPUs (Intel Xeon)", "time_is_shared_with": ["r²SCAN with independent particles and r²SCAN's gap", "r²SCAN with independent particles and r²SCAN's gap, at 589 nm"]}, {"method": "r²SCAN+D3", "program": "our DFT code", "structure_from": "r²SCAN+D3", "calculation": "the dielectric response", "qualified_as": {"refractive index": "of the electrons alone, at long wavelengths; not at the measured wavelength"}, "values": {"static permittivity": 12.2, "electronic permittivity": 3.27, "refractive index": 1.81}, "minus_measured": {"static permittivity": -1.0, "electronic permittivity": 0.1}, "vCPU_hours": 0.0089, "longest_run": "Our DFT code, r²SCAN+D3 DFPT Γ-point phonons, permittivity and Born charges with their ground state (2 atoms, 6×6×6 k-mesh, 6×6×6 k-mesh for the field's response in a reduced basis): 8 s on 4 vCPUs (Intel Xeon)"}, {"method": "r²SCAN+D4", "program": "our DFT code", "structure_from": "r²SCAN+D4", "calculation": "the dielectric response", "values": {"static permittivity": 13.3}, "minus_measured": {"static permittivity": 0.1}, "vCPU_hours": 0.019, "longest_run": "Our DFT code, r²SCAN DFPT permittivity and Born charges with their ground state (2 atoms, 6×6×6 k-mesh, 6×6×6 k-mesh for the field's response in a reduced basis): 9 s on 4 vCPUs (Intel Xeon)", "time_is_shared_with": ["r²SCAN"]}, {"method": "r²SCAN+rVV10", "program": "our DFT code", "structure_from": "r²SCAN+rVV10", "calculation": "the dielectric response", "values": {"static permittivity": 12.4}, "minus_measured": {"static permittivity": -0.8}, "vCPU_hours": 0.052, "longest_run": "Our DFT code, r²SCAN+rVV10 finite-difference Γ-point phonons with their ground state (2 atoms, 6×6×6 k-mesh): 38 s on 4 vCPUs (Intel Xeon)", "time_is_shared_with": ["r²SCAN"]}], "hybrid functionals": [{"method": "B3LYP", "program": "our DFT code", "structure_from": "B3LYP", "calculation": "the dielectric response", "qualified_as": {"refractive index": "of the electrons alone, at long wavelengths; not at the measured wavelength"}, "caution": "Some of these results are doubtful; see the notes after them.", "values": {"electronic permittivity": 3.12, "refractive index": 1.77}, "minus_measured": {"electronic permittivity": -0.05}, "vCPU_hours": 0.23, "longest_run": "Our DFT code, B3LYP DFPT permittivity and Born charges with their ground state (2 atoms, 6×6×6 k-mesh): 32 s on 16 vCPUs (Intel Xeon)", "notes_on_the_results": {"notes": ["The static permittivity is too unsure to count as a result. It rests on a polar vibration so soft, at 92 cm⁻¹, that a small error in the forces would change it by more than a fifth."]}}, {"method": "HSE06", "program": "our DFT code", "structure_from": "HSE06", "calculation": "the dielectric response", "qualified_as": {"refractive index": "of the electrons alone, at long wavelengths; not at the measured wavelength"}, "values": {"static permittivity": 17.2, "electronic permittivity": 3.24, "refractive index": 1.8}, "minus_measured": {"static permittivity": 4.0, "electronic permittivity": 0.07}, "vCPU_hours": 0.089, "longest_run": "Our DFT code, HSE06 DFPT Γ-point phonons with their ground state (2 atoms, 6×6×6 k-mesh): 9 s on 16 vCPUs (Intel Xeon)"}, {"method": "HSE06", "program": "our DFT code", "structure_from": "r²SCAN", "calculation": "the electrons' response", "qualified_as": {"electronic permittivity": "on the structure from r²SCAN", "refractive index": "on the structure from r²SCAN, of the electrons alone, at long wavelengths; not at the measured wavelength"}, "values": {"electronic permittivity": 3.24, "refractive index": 1.8}, "minus_measured": {"electronic permittivity": 0.07}, "vCPU_hours": 0.049, "longest_run": "Our DFT code, HSE06 DFPT permittivity and Born charges with their ground state (2 atoms, 4×4×4 k-mesh, 4×4×4 k-mesh for the field's response in a reduced basis, 3×3×3 k-mesh for the exact exchange in that response): 9 s on 16 vCPUs (Intel Xeon)"}, {"method": "HSE06+D3", "program": "our DFT code", "structure_from": "HSE06+D3", "calculation": "the dielectric response", "qualified_as": {"refractive index": "of the electrons alone, at long wavelengths; not at the measured wavelength"}, "values": {"static permittivity": 11.4, "electronic permittivity": 3.38, "refractive index": 1.84}, "minus_measured": {"static permittivity": -1.8, "electronic permittivity": 0.21}, "vCPU_hours": 0.11, "longest_run": "Our DFT code, HSE06 DFPT permittivity and Born charges with their ground state (2 atoms, 4×4×4 k-mesh, 4×4×4 k-mesh for the field's response in a reduced basis, 4×4×4 k-mesh for the exact exchange in that response): 14 s on 16 vCPUs (Intel Xeon)"}, {"method": "HSEsol", "program": "our DFT code", "structure_from": "HSEsol", "calculation": "the dielectric response", "qualified_as": {"refractive index": "of the electrons alone, at long wavelengths; not at the measured wavelength"}, "values": {"static permittivity": 13.2, "electronic permittivity": 3.33, "refractive index": 1.83}, "minus_measured": {"static permittivity": 0.0, "electronic permittivity": 0.16}, "vCPU_hours": 0.16, "longest_run": "Our DFT code, HSEsol DFPT Γ-point phonons with their ground state (2 atoms, 6×6×6 k-mesh): 18 s on 16 vCPUs (Intel Xeon)"}, {"method": "PBE0", "program": "our DFT code", "structure_from": "PBE0", "calculation": "the dielectric response", "qualified_as": {"refractive index": "of the electrons alone, at long wavelengths; not at the measured wavelength"}, "values": {"static permittivity": 16.7, "electronic permittivity": 3.23, "refractive index": 1.8}, "minus_measured": {"static permittivity": 3.5, "electronic permittivity": 0.06}, "vCPU_hours": 0.12, "longest_run": "Our DFT code, PBE0 DFPT Γ-point phonons with their ground state (2 atoms, 6×6×6 k-mesh): 14 s on 16 vCPUs (Intel Xeon)"}, {"method": "r²SCAN with independent particles and HSE06's gap", "program": "our DFT code", "structure_from": "r²SCAN", "calculation": "an absorption spectrum", "values": {"electronic permittivity": 3.31}, "minus_measured": {"electronic permittivity": 0.14}, "vCPU_hours": 0.017, "longest_run": "Our DFT code, HSE06 single point with band energies (2 atoms, 5×5×5 k-mesh, bands at 2 k-points): 3 s on 16 vCPUs (Intel Xeon 6975P-C)", "time_is_shared_with": ["r²SCAN with independent particles and HSE06's gap, at 589 nm", "r²SCAN with independent particles and HSE06's gap, at long wavelengths"]}, {"method": "r²SCAN with independent particles and HSE06's gap, at 589 nm", "program": "our DFT code", "structure_from": "r²SCAN", "calculation": "an absorption spectrum", "values": {"refractive index": 1.85}, "minus_measured": {"refractive index": 0.07}, "vCPU_hours": 0.017, "longest_run": "Our DFT code, HSE06 single point with band energies (2 atoms, 5×5×5 k-mesh, bands at 2 k-points): 3 s on 16 vCPUs (Intel Xeon 6975P-C)", "time_is_shared_with": ["r²SCAN with independent particles and HSE06's gap", "r²SCAN with independent particles and HSE06's gap, at long wavelengths"]}, {"method": "r²SCAN with independent particles and HSE06's gap, at long wavelengths", "program": "our DFT code", "structure_from": "r²SCAN", "calculation": "an absorption spectrum", "qualified_as": {"refractive index": "not at the measured wavelength"}, "values": {"refractive index": 1.82}, "vCPU_hours": 0.017, "longest_run": "Our DFT code, HSE06 single point with band energies (2 atoms, 5×5×5 k-mesh, bands at 2 k-points): 3 s on 16 vCPUs (Intel Xeon 6975P-C)", "time_is_shared_with": ["r²SCAN with independent particles and HSE06's gap", "r²SCAN with independent particles and HSE06's gap, at 589 nm"]}, {"method": "r²SCAN0", "program": "our DFT code", "structure_from": "r²SCAN0", "calculation": "the dielectric response", "qualified_as": {"refractive index": "of the electrons alone, at long wavelengths; not at the measured wavelength"}, "values": {"static permittivity": 14.4, "electronic permittivity": 3.13, "refractive index": 1.77}, "minus_measured": {"static permittivity": 1.2, "electronic permittivity": -0.04}, "vCPU_hours": 0.32, "longest_run": "Our DFT code, r²SCAN0 DFPT permittivity and Born charges with their ground state (2 atoms, 6×6×6 k-mesh): 44 s on 16 vCPUs (Intel Xeon)"}, {"method": "r²SCANh", "program": "our DFT code", "structure_from": "r²SCANh", "calculation": "the dielectric response", "qualified_as": {"refractive index": "of the electrons alone, at long wavelengths; not at the measured wavelength"}, "values": {"static permittivity": 14.7, "electronic permittivity": 3.17, "refractive index": 1.78}, "minus_measured": {"static permittivity": 1.5, "electronic permittivity": 0.0}, "vCPU_hours": 0.24, "longest_run": "Our DFT code, r²SCANh DFPT Γ-point phonons with their ground state (2 atoms, 6×6×6 k-mesh): 40 s on 16 vCPUs (Intel Xeon)"}], "GW and the Bethe–Salpeter equation": [{"method": "r²SCAN with independent particles and G₀W₀'s gap", "program": "our DFT code", "structure_from": "r²SCAN", "calculation": "an absorption spectrum", "values": {"electronic permittivity": 3.0}, "minus_measured": {"electronic permittivity": -0.17}, "vCPU_hours": 0.15, "longest_run": "Our DFT code, G₀W₀@r²SCAN quasiparticle energies with their ground state (2 atoms, 2×2×2 k-mesh, 1,383 bands, 600 eV screening cutoff): 74 s on 4 vCPUs (Intel Xeon)", "time_is_shared_with": ["r²SCAN with independent particles and G₀W₀'s gap, at 589 nm", "r²SCAN with independent particles and G₀W₀'s gap, at long wavelengths"]}, {"method": "r²SCAN with independent particles and G₀W₀'s gap, at 589 nm", "program": "our DFT code", "structure_from": "r²SCAN", "calculation": "an absorption spectrum", "notes": ["A shift to G₀W₀'s gap, with no excitons to draw the absorption back down, tends to make the index and its dispersion too low, most where the gap is wide."], "values": {"refractive index": 1.75}, "minus_measured": {"refractive index": -0.03}, "vCPU_hours": 0.15, "longest_run": "Our DFT code, G₀W₀@r²SCAN quasiparticle energies with their ground state (2 atoms, 2×2×2 k-mesh, 1,383 bands, 600 eV screening cutoff): 74 s on 4 vCPUs (Intel Xeon)", "time_is_shared_with": ["r²SCAN with independent particles and G₀W₀'s gap", "r²SCAN with independent particles and G₀W₀'s gap, at long wavelengths"]}, {"method": "r²SCAN with independent particles and G₀W₀'s gap, at long wavelengths", "program": "our DFT code", "structure_from": "r²SCAN", "calculation": "an absorption spectrum", "qualified_as": {"refractive index": "not at the measured wavelength"}, "notes": ["A shift to G₀W₀'s gap, with no excitons to draw the absorption back down, tends to make the index and its dispersion too low, most where the gap is wide."], "values": {"refractive index": 1.73}, "vCPU_hours": 0.15, "longest_run": "Our DFT code, G₀W₀@r²SCAN quasiparticle energies with their ground state (2 atoms, 2×2×2 k-mesh, 1,383 bands, 600 eV screening cutoff): 74 s on 4 vCPUs (Intel Xeon)", "time_is_shared_with": ["r²SCAN with independent particles and G₀W₀'s gap", "r²SCAN with independent particles and G₀W₀'s gap, at 589 nm"]}]}}